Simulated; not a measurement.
{"formula": "MoN", "space_group": "P6_3mc", "property": "cell", "units": {"volume": "Å³ per atom", "a": "Å", "c": "Å"}, "notes": ["The measured volume is a single paper's, mostly at room temperature, and other papers' can differ from it by 1 or 2%.", "A calculated cell leaves out zero-point and thermal expansion, unless its method names them.", "The starting structure is a measured one from the Crystallography Open Database, with 16 atoms in the primitive cell.", "The ground states with a U are in PBE+U (U = 4.38 eV on Mo).", "Each ground state has the lowest of a few collinear magnetic orders, which needn't be the real crystal's.", "A method without structure_from relaxed the crystal itself. Its time sums all of its runs on this crystal, with any search of magnetic orders. A method with structure_from starts from that ground state, whose runs its time leaves out, and so does one with relaxed_again_from, which then relaxes the crystal by its own method. Runs on elements and free atoms, which many crystals share, are mostly left out too. Machines differ, so like runs' times can differ severalfold. K-points are counted before symmetry."], "measured": [{"quantity": "volume", "value": 10.01, "conditions": "at an unlisted temperature", "source": "Bull et al., Journal of Solid State Chemistry 177, 1488, 2004; COD 1532798"}, {"quantity": "a", "value": 5.737, "conditions": "at an unlisted temperature", "source": "Bull et al., Journal of Solid State Chemistry 177, 1488, 2004; COD 1532798"}, {"quantity": "c", "value": 5.619, "conditions": "at an unlisted temperature", "source": "Bull et al., Journal of Solid State Chemistry 177, 1488, 2004; COD 1532798"}], "calculated": {"the local density approximation": [{"method": "LDA", "program": "our DFT code", "values": {"volume": 9.66, "a": 5.65, "c": 5.591}, "minus_measured": {"volume": -0.35, "a": -0.087, "c": -0.028}, "volume_above_measured_percent": -3.5, "magnetic_order": "none", "vCPU_hours": 0.21, "longest_run": "Our DFT code, LDA relaxation (16 atoms, 9×9×9 k-mesh, 6 steps): 26 s on 16 vCPUs (Intel Xeon)"}], "GGAs": [{"method": "AM05", "program": "VASP 6.6.1", "values": {"volume": 9.77, "a": 5.671, "c": 5.611}, "minus_measured": {"volume": -0.24, "a": -0.066, "c": -0.008}, "volume_above_measured_percent": -2.4, "magnetic_order": "none"}, {"method": "BLYP", "program": "our DFT code", "values": {"volume": 10.57, "a": 5.848, "c": 5.71}, "minus_measured": {"volume": 0.56, "a": 0.111, "c": 0.091}, "volume_above_measured_percent": 5.6, "magnetic_order": "none", "vCPU_hours": 0.17, "longest_run": "Our DFT code, BLYP relaxation (16 atoms, 7×7×7 k-mesh, 10 steps): 26 s on 4 vCPUs (AMD EPYC)"}, {"method": "PBE", "program": "our DFT code", "values": {"volume": 10.12, "a": 5.746, "c": 5.664}, "minus_measured": {"volume": 0.11, "a": 0.009, "c": 0.045}, "volume_above_measured_percent": 1.1, "magnetic_order": "none", "vCPU_hours": 0.2, "longest_run": "Our DFT code, PBE relaxation (16 atoms, 7×7×7 k-mesh, 8 steps): 19 s on 4 vCPUs (AMD EPYC)"}, {"method": "PBEsol", "program": "our DFT code", "values": {"volume": 9.82, "a": 5.682, "c": 5.621}, "minus_measured": {"volume": -0.19, "a": -0.055, "c": 0.002}, "volume_above_measured_percent": -1.8, "magnetic_order": "none", "vCPU_hours": 0.24, "longest_run": "Our DFT code, PBEsol single point with band energies (16 atoms, 7×7×7 k-mesh, bands at 133 k-points): 23 s on 16 vCPUs (Intel Xeon)"}, {"method": "revPBE", "program": "our DFT code", "values": {"volume": 10.22, "a": 5.767, "c": 5.679}, "minus_measured": {"volume": 0.21, "a": 0.03, "c": 0.06}, "volume_above_measured_percent": 2.1, "magnetic_order": "none", "vCPU_hours": 0.15, "longest_run": "Our DFT code, revPBE relaxation (16 atoms, 7×7×7 k-mesh, 9 steps): 22 s on 4 vCPUs (AMD EPYC)"}, {"method": "RPBE", "program": "our DFT code", "values": {"volume": 10.27, "a": 5.776, "c": 5.686}, "minus_measured": {"volume": 0.26, "a": 0.039, "c": 0.067}, "volume_above_measured_percent": 2.6, "magnetic_order": "none", "vCPU_hours": 0.14, "longest_run": "Our DFT code, RPBE relaxation (16 atoms, 7×7×7 k-mesh, 9 steps): 21 s on 4 vCPUs (AMD EPYC)"}, {"method": "PBEsol, at 300 K with vibrations, on the crystal relaxed again in that", "program": "Our DFT code; the learned potential PET-OMAD; the learned potential PET-MAD; the learned potential PET-OMat", "relaxed_again_from": "r²SCAN", "calculation": "quasi-harmonic phonons", "values": {"volume": 9.9}, "details": {"volume": "and 9.83 without them"}, "minus_measured": {"volume": -0.11}, "vCPU_hours": 22, "longest_run": "Our DFT code, PBEsol single point (64 atoms, 60 k-points): 3.6 min on 16 vCPUs (Intel Xeon)"}], "GGAs with dispersion forces": [{"method": "BEEF-vdW", "program": "VASP 6.6.1", "values": {"volume": 10.19, "a": 5.759, "c": 5.676}, "minus_measured": {"volume": 0.18, "a": 0.022, "c": 0.057}, "volume_above_measured_percent": 1.8, "magnetic_order": "none"}, {"method": "optB86b-vdW", "program": "VASP 6.6.1", "values": {"volume": 10.01, "a": 5.719, "c": 5.652}, "minus_measured": {"volume": 0.0, "a": -0.018, "c": 0.033}, "volume_above_measured_percent": 0.0, "magnetic_order": "none"}, {"method": "optB88-vdW", "program": "VASP 6.6.1", "values": {"volume": 10.17, "a": 5.757, "c": 5.669}, "minus_measured": {"volume": 0.16, "a": 0.02, "c": 0.05}, "volume_above_measured_percent": 1.6, "magnetic_order": "none"}, {"method": "PBE+D3", "program": "our DFT code", "values": {"volume": 9.89, "a": 5.693, "c": 5.637}, "minus_measured": {"volume": -0.12, "a": -0.044, "c": 0.018}, "volume_above_measured_percent": -1.2, "magnetic_order": "none", "vCPU_hours": 0.24, "longest_run": "Our DFT code, PBE+D3 single point (16 atoms, 252 k-points, spin-polarised, light settings): 32 s on 4 vCPUs (Intel Xeon)"}, {"method": "rev-vdW-DF2", "program": "VASP 6.6.1", "values": {"volume": 10.02, "a": 5.722, "c": 5.652}, "minus_measured": {"volume": 0.01, "a": -0.015, "c": 0.033}, "volume_above_measured_percent": 0.1, "magnetic_order": "none"}, {"method": "revPBE+D3", "program": "our DFT code", "values": {"volume": 9.77, "a": 5.664, "c": 5.63}, "minus_measured": {"volume": -0.24, "a": -0.073, "c": 0.011}, "volume_above_measured_percent": -2.4, "magnetic_order": "none", "vCPU_hours": 0.31, "longest_run": "Our DFT code, revPBE+D3 relaxation (16 atoms, 9×9×9 k-mesh, 6 steps): 32 s on 16 vCPUs (Intel Xeon)"}, {"method": "rVV10", "program": "VASP 6.6.1", "values": {"volume": 10.43, "a": 5.806, "c": 5.714}, "minus_measured": {"volume": 0.42, "a": 0.069, "c": 0.095}, "volume_above_measured_percent": 4.2, "magnetic_order": "none"}, {"method": "vdW-DF-cx", "program": "VASP 6.6.1", "values": {"volume": 9.9, "a": 5.697, "c": 5.639}, "minus_measured": {"volume": -0.11, "a": -0.04, "c": 0.02}, "volume_above_measured_percent": -1.1, "magnetic_order": "none"}, {"method": "vdW-DF2", "program": "VASP 6.6.1", "values": {"volume": 10.89, "a": 5.909, "c": 5.763}, "minus_measured": {"volume": 0.88, "a": 0.172, "c": 0.144}, "volume_above_measured_percent": 8.8, "magnetic_order": "none"}, {"method": "vdW-DF3-opt2", "program": "VASP 6.6.1", "values": {"volume": 9.99, "a": 5.716, "c": 5.648}, "minus_measured": {"volume": -0.02, "a": -0.021, "c": 0.029}, "volume_above_measured_percent": -0.2, "magnetic_order": "none"}], "meta-GGAs": [{"method": "LAK", "program": "VASP 6.6.1", "values": {"volume": 10.35, "a": 5.799, "c": 5.685}, "minus_measured": {"volume": 0.34, "a": 0.062, "c": 0.066}, "volume_above_measured_percent": 3.4, "magnetic_order": "none"}, {"method": "MS2", "program": "VASP 6.6.1", "values": {"volume": 9.94, "a": 5.712, "c": 5.631}, "minus_measured": {"volume": -0.07, "a": -0.025, "c": 0.012}, "volume_above_measured_percent": -0.7, "magnetic_order": "none"}, {"method": "OFR2", "program": "VASP 6.6.1", "values": {"volume": 9.96, "a": 5.712, "c": 5.64}, "minus_measured": {"volume": -0.05, "a": -0.025, "c": 0.021}, "volume_above_measured_percent": -0.5, "magnetic_order": "none"}, {"method": "revTPSS", "program": "VASP 6.6.1", "values": {"volume": 9.97, "a": 5.699, "c": 5.668}, "minus_measured": {"volume": -0.04, "a": -0.038, "c": 0.049}, "volume_above_measured_percent": -0.4, "magnetic_order": "none"}, {"method": "r²SCAN", "program": "our DFT code", "values": {"volume": 10.04, "a": 5.737, "c": 5.638}, "minus_measured": {"volume": 0.03, "a": 0.0, "c": 0.019}, "volume_above_measured_percent": 0.3, "magnetic_order": "none", "vCPU_hours": 0.25, "longest_run": "Our DFT code, r²SCAN single point with band energies (16 atoms, 7×7×7 k-mesh, bands at 133 k-points): 87 s on 4 vCPUs (Intel Xeon)"}, {"method": "r²SCAN", "program": "VASP 6.6.1", "values": {"volume": 10.04, "a": 5.735, "c": 5.642}, "minus_measured": {"volume": 0.03, "a": -0.002, "c": 0.023}, "volume_above_measured_percent": 0.3, "magnetic_order": "none"}, {"method": "r²SCAN+D3", "program": "our DFT code", "values": {"volume": 9.94, "a": 5.714, "c": 5.625}, "minus_measured": {"volume": -0.07, "a": -0.023, "c": 0.006}, "volume_above_measured_percent": -0.7, "magnetic_order": "none", "vCPU_hours": 0.43, "longest_run": "Our DFT code, r²SCAN+D3 relaxation (16 atoms, 9×9×9 k-mesh, 8 steps): 35 s on 16 vCPUs (Intel Xeon)"}, {"method": "r²SCAN+D4", "program": "our DFT code", "values": {"volume": 9.96, "a": 5.72, "c": 5.625}, "minus_measured": {"volume": -0.05, "a": -0.017, "c": 0.006}, "volume_above_measured_percent": -0.5, "magnetic_order": "none", "vCPU_hours": 0.33, "longest_run": "Our DFT code, r²SCAN+D4 single point (16 atoms, 252 k-points, spin-polarised, light settings): 63 s on 4 vCPUs (Intel Xeon)"}, {"method": "r²SCAN+rVV10", "program": "our DFT code", "values": {"volume": 9.98, "a": 5.722, "c": 5.633}, "minus_measured": {"volume": -0.03, "a": -0.015, "c": 0.014}, "volume_above_measured_percent": -0.3, "magnetic_order": "none", "vCPU_hours": 0.32, "longest_run": "Our DFT code, r²SCAN+rVV10 single point (16 atoms, 252 k-points, spin-polarised, light settings): 42 s on 4 vCPUs (Intel Xeon)"}, {"method": "SCAN", "program": "VASP 6.6.1", "values": {"volume": 9.99, "a": 5.72, "c": 5.641}, "minus_measured": {"volume": -0.02, "a": -0.017, "c": 0.022}, "volume_above_measured_percent": -0.2, "magnetic_order": "none"}], "functionals with a Hubbard U": [{"method": "PBE+U", "program": "our DFT code", "values": {"volume": 11.3}, "minus_measured": {"volume": 1.29}, "volume_above_measured_percent": 12.8, "magnetic_order": "antiferromagnetic", "vCPU_hours": 153, "longest_run": "Our DFT code, PBE+U relaxation (32 atoms, 120 k-points, spin-polarised, 24 steps): 2.6 h on 32 vCPUs (Intel Xeon)", "notes_on_the_results": {"notes": ["Its relaxed structure has space group Pbcm."]}}], "hybrid functionals": [{"method": "B3LYP", "program": "our DFT code", "values": {"volume": 10.23, "a": 5.783, "c": 5.651}, "minus_measured": {"volume": 0.22, "a": 0.046, "c": 0.032}, "volume_above_measured_percent": 2.2, "magnetic_order": "none", "vCPU_hours": 14, "longest_run": "Our DFT code, B3LYP single point (16 atoms, 5×5×5 k-mesh, spin-polarised): 20 min on 16 vCPUs (Intel Xeon)"}, {"method": "HSE06", "program": "our DFT code", "values": {"volume": 9.82, "a": 5.692, "c": 5.601}, "minus_measured": {"volume": -0.19, "a": -0.045, "c": -0.018}, "volume_above_measured_percent": -1.9, "magnetic_order": "none", "vCPU_hours": 11, "longest_run": "Our DFT code, r²SCAN+U single point (32 atoms, 144 k-points, spin-polarised, light settings): 13 min on 16 vCPUs (Intel Xeon)"}, {"method": "HSE06+D3", "program": "our DFT code", "values": {"volume": 9.57, "a": 5.634, "c": 5.568}, "minus_measured": {"volume": -0.44, "a": -0.103, "c": -0.051}, "volume_above_measured_percent": -4.4, "magnetic_order": "none", "vCPU_hours": 13, "longest_run": "Our DFT code, HSE06+D3 single point (16 atoms, 5×5×5 k-mesh, spin-polarised): 13 min on 16 vCPUs (Intel Xeon)"}, {"method": "HSEsol", "program": "our DFT code", "values": {"volume": 9.66, "a": 5.657, "c": 5.576}, "minus_measured": {"volume": -0.35, "a": -0.08, "c": -0.043}, "volume_above_measured_percent": -3.5, "magnetic_order": "none", "vCPU_hours": 11, "longest_run": "Our DFT code, r²SCAN+U single point (32 atoms, 144 k-points, spin-polarised, light settings): 13 min on 16 vCPUs (Intel Xeon)"}, {"method": "PBE0", "program": "our DFT code", "values": {"volume": 9.83, "a": 5.695, "c": 5.602}, "minus_measured": {"volume": -0.18, "a": -0.042, "c": -0.017}, "volume_above_measured_percent": -1.8, "magnetic_order": "none", "vCPU_hours": 33, "longest_run": "Our DFT code, PBE0 single point (16 atoms, 5×5×5 k-mesh, spin-polarised): 34 min on 16 vCPUs (Intel Xeon)"}, {"method": "r²SCAN0", "program": "our DFT code", "values": {"volume": 9.91, "a": 5.728, "c": 5.578}, "minus_measured": {"volume": -0.1, "a": -0.009, "c": -0.041}, "volume_above_measured_percent": -1.0, "magnetic_order": "ferrimagnetic", "vCPU_hours": 20, "longest_run": "Our DFT code, r²SCAN0 relaxation (16 atoms, 5×5×5 k-mesh, spin-polarised, 6 steps): 20 min on 16 vCPUs (AMD EPYC)"}, {"method": "r²SCANh", "program": "our DFT code", "values": {"volume": 9.95, "a": 5.719, "c": 5.62}, "minus_measured": {"volume": -0.06, "a": -0.018, "c": 0.001}, "volume_above_measured_percent": -0.6, "magnetic_order": "none", "vCPU_hours": 12, "longest_run": "Our DFT code, r²SCAN+U single point (32 atoms, 144 k-points, spin-polarised, light settings): 13 min on 16 vCPUs (Intel Xeon)"}]}, "without_a_value": [{"methods": ["AFQMC on the volume, on r²SCAN in our DFT code"], "why": "Our set-up doesn't run it: As it's set up here, AFQMC walks closed shells at one k-point, so it takes only an insulator without moments, and this crystal isn't one."}]}